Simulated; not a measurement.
{"formula": "Cs2CdGe3S8", "space_group": "P2_12_12_1", "property": "cell", "units": {"volume": "Å³ per atom", "a": "Å", "b": "Å", "c": "Å"}, "notes": ["The measured volume is a single paper's, mostly at room temperature, and other papers' can differ from it by 1 or 2%.", "A calculated cell leaves out zero-point and thermal expansion, unless its method names them.", "The starting structure is a measured one from the Crystallography Open Database, with 56 atoms in the primitive cell.", "A method without structure_from relaxed the crystal itself. Its time sums all of its runs on this crystal, with any search of magnetic orders. A method with structure_from starts from that ground state, whose runs its time leaves out, and so does one with relaxed_again_from, which then relaxes the crystal by its own method. Runs on elements and free atoms, which many crystals share, are mostly left out too. Machines differ, so like runs' times can differ severalfold. K-points are counted before symmetry."], "measured": [{"quantity": "volume", "value": 28.31, "conditions": "at an unlisted temperature", "source": "Morris et al., Chemistry of Materials, 2013; COD 4001809"}, {"quantity": "a", "value": 7.419, "conditions": "at an unlisted temperature", "source": "Morris et al., Chemistry of Materials, 2013; COD 4001809"}, {"quantity": "b", "value": 12.51, "conditions": "at an unlisted temperature", "source": "Morris et al., Chemistry of Materials, 2013; COD 4001809"}, {"quantity": "c", "value": 17.084, "conditions": "at an unlisted temperature", "source": "Morris et al., Chemistry of Materials, 2013; COD 4001809"}], "calculated": {"the local density approximation": [{"method": "LDA", "program": "our DFT code", "values": {"volume": 25.87, "a": 7.284, "b": 11.825, "c": 16.821}, "minus_measured": {"volume": -2.44, "a": -0.135, "b": -0.685, "c": -0.263}, "volume_above_measured_percent": -8.6, "vCPU_hours": 1.4, "longest_run": "Our DFT code, LDA single point (56 atoms, 36 k-points): 2.3 min on 16 vCPUs (AMD EPYC)"}], "GGAs": [{"method": "AM05", "program": "VASP 6.6.1", "values": {"volume": 31.39, "a": 7.499, "b": 13.687, "c": 17.126}, "minus_measured": {"volume": 3.08, "a": 0.08, "b": 1.177, "c": 0.042}, "volume_above_measured_percent": 10.9}, {"method": "BLYP", "program": "our DFT code", "caution": "Some of these results are doubtful; see the notes after them.", "values": {"volume": 35.61, "a": 7.751, "b": 14.426, "c": 17.838}, "minus_measured": {"volume": 7.3, "a": 0.332, "b": 1.916, "c": 0.754}, "volume_above_measured_percent": 25.8, "vCPU_hours": 1.8, "longest_run": "Our DFT code, BLYP relaxation (56 atoms, 6 k-points, 7 steps): 1.7 min on 16 vCPUs (Intel Xeon)", "notes_on_the_results": {"notes": ["Its relaxation moved far from the starting structure, so its bonding may differ from the real crystal's."]}}, {"method": "PBE", "program": "VASP 6.6.1", "values": {"volume": 32.02, "a": 7.574, "b": 13.643, "c": 17.353}, "minus_measured": {"volume": 3.71, "a": 0.155, "b": 1.133, "c": 0.269}, "volume_above_measured_percent": 13.1}, {"method": "PBE", "program": "our DFT code", "values": {"volume": 32.14, "a": 7.579, "b": 13.681, "c": 17.357}, "minus_measured": {"volume": 3.83, "a": 0.16, "b": 1.171, "c": 0.273}, "volume_above_measured_percent": 13.5, "vCPU_hours": 1.8, "longest_run": "Our DFT code, PBE relaxation (56 atoms, 8 k-points, 8 steps): 1.8 min on 16 vCPUs (AMD EPYC)"}, {"method": "PBEsol", "program": "our DFT code", "values": {"volume": 28.61, "a": 7.41, "b": 12.722, "c": 16.995}, "minus_measured": {"volume": 0.3, "a": -0.009, "b": 0.212, "c": -0.089}, "volume_above_measured_percent": 1.0, "vCPU_hours": 0.91, "longest_run": "Our DFT code, PBEsol single point with band energies (56 atoms, 8 k-points, bands at 28 k-points): 76 s on 16 vCPUs (Intel Xeon)"}, {"method": "PBEsol", "program": "VASP 6.6.1", "values": {"volume": 28.65, "a": 7.411, "b": 12.733, "c": 17}, "minus_measured": {"volume": 0.34, "a": -0.008, "b": 0.223, "c": -0.084}, "volume_above_measured_percent": 1.2}, {"method": "revPBE", "program": "our DFT code", "caution": "Some of these results are doubtful; see the notes after them.", "values": {"volume": 35.45, "a": 7.712, "b": 14.571, "c": 17.666}, "minus_measured": {"volume": 7.14, "a": 0.293, "b": 2.061, "c": 0.582}, "volume_above_measured_percent": 25.2, "vCPU_hours": 1.1, "longest_run": "Our DFT code, revPBE single point with band energies (56 atoms, 6 k-points, bands at 30 k-points): 64 s on 16 vCPUs (AMD EPYC)", "notes_on_the_results": {"notes": ["Its relaxation moved far from the starting structure, so its bonding may differ from the real crystal's."]}}, {"method": "RPBE", "program": "our DFT code", "caution": "Some of these results are doubtful; see the notes after them.", "values": {"volume": 35.88, "a": 7.743, "b": 14.628, "c": 17.741}, "minus_measured": {"volume": 7.57, "a": 0.324, "b": 2.118, "c": 0.657}, "volume_above_measured_percent": 26.7, "vCPU_hours": 1.5, "longest_run": "Our DFT code, RPBE single point with band energies (56 atoms, 6 k-points, bands at 5 k-points): 1.7 min on 16 vCPUs (AMD EPYC)", "notes_on_the_results": {"notes": ["Its relaxation moved far from the starting structure, so its bonding may differ from the real crystal's."]}}], "GGAs with dispersion forces": [{"method": "BEEF-vdW", "program": "VASP 6.6.1", "values": {"volume": 31.82, "a": 7.618, "b": 13.367, "c": 17.5}, "minus_measured": {"volume": 3.51, "a": 0.199, "b": 0.857, "c": 0.416}, "volume_above_measured_percent": 12.4}, {"method": "optB86b-vdW", "program": "VASP 6.6.1", "values": {"volume": 27.9, "a": 7.427, "b": 12.255, "c": 17.162}, "minus_measured": {"volume": -0.41, "a": 0.008, "b": -0.255, "c": 0.078}, "volume_above_measured_percent": -1.5}, {"method": "optB88-vdW", "program": "VASP 6.6.1", "values": {"volume": 28.31, "a": 7.461, "b": 12.304, "c": 17.268}, "minus_measured": {"volume": 0.0, "a": 0.042, "b": -0.206, "c": 0.184}, "volume_above_measured_percent": 0.0}, {"method": "PBE+D3", "program": "our DFT code", "values": {"volume": 28.13, "a": 7.433, "b": 12.38, "c": 17.122}, "minus_measured": {"volume": -0.18, "a": 0.014, "b": -0.13, "c": 0.038}, "volume_above_measured_percent": -0.6, "vCPU_hours": 0.8, "longest_run": "Our DFT code, PBE+D3 single point with band energies (56 atoms, 8 k-points, bands at 28 k-points): 50 s on 16 vCPUs (AMD EPYC)"}, {"method": "rev-vdW-DF2", "program": "VASP 6.6.1", "values": {"volume": 28.12, "a": 7.44, "b": 12.314, "c": 17.191}, "minus_measured": {"volume": -0.19, "a": 0.021, "b": -0.196, "c": 0.107}, "volume_above_measured_percent": -0.7}, {"method": "revPBE+D3", "program": "our DFT code", "values": {"volume": 27.67, "a": 7.418, "b": 12.21, "c": 17.105}, "minus_measured": {"volume": -0.64, "a": -0.001, "b": -0.3, "c": 0.021}, "volume_above_measured_percent": -2.3, "vCPU_hours": 1.3, "longest_run": "Our DFT code, revPBE+D3 relaxation (56 atoms, 8 k-points, 8 steps): 1.7 min on 16 vCPUs (AMD EPYC)"}, {"method": "rVV10", "program": "VASP 6.6.1", "values": {"volume": 28.21, "a": 7.476, "b": 12.189, "c": 17.338}, "minus_measured": {"volume": -0.1, "a": 0.057, "b": -0.321, "c": 0.254}, "volume_above_measured_percent": -0.4}, {"method": "vdW-DF-cx", "program": "VASP 6.6.1", "values": {"volume": 27.69, "a": 7.4, "b": 12.268, "c": 17.079}, "minus_measured": {"volume": -0.62, "a": -0.019, "b": -0.242, "c": -0.005}, "volume_above_measured_percent": -2.2}, {"method": "vdW-DF2", "program": "VASP 6.6.1", "values": {"volume": 31.26, "a": 7.663, "b": 12.826, "c": 17.808}, "minus_measured": {"volume": 2.95, "a": 0.244, "b": 0.316, "c": 0.724}, "volume_above_measured_percent": 10.4}, {"method": "vdW-DF3-opt2", "program": "VASP 6.6.1", "values": {"volume": 27.57, "a": 7.41, "b": 12.156, "c": 17.142}, "minus_measured": {"volume": -0.74, "a": -0.009, "b": -0.354, "c": 0.058}, "volume_above_measured_percent": -2.6}], "meta-GGAs": [{"method": "LAK", "program": "VASP 6.6.1", "values": {"volume": 29.99, "a": 7.562, "b": 12.781, "c": 17.377}, "minus_measured": {"volume": 1.68, "a": 0.143, "b": 0.271, "c": 0.293}, "volume_above_measured_percent": 5.9}, {"method": "MS2", "program": "VASP 6.6.1", "values": {"volume": 30.72, "a": 7.502, "b": 13.376, "c": 17.144}, "minus_measured": {"volume": 2.41, "a": 0.083, "b": 0.866, "c": 0.06}, "volume_above_measured_percent": 8.5}, {"method": "revTPSS", "program": "VASP 6.6.1", "values": {"volume": 31.26, "a": 7.522, "b": 13.561, "c": 17.164}, "minus_measured": {"volume": 2.95, "a": 0.103, "b": 1.051, "c": 0.08}, "volume_above_measured_percent": 10.4}, {"method": "r²SCAN", "program": "our DFT code", "values": {"volume": 29.95, "a": 7.492, "b": 13.005, "c": 17.212}, "minus_measured": {"volume": 1.64, "a": 0.073, "b": 0.495, "c": 0.128}, "volume_above_measured_percent": 5.8, "vCPU_hours": 1.1, "longest_run": "Our DFT code, r²SCAN single point with band energies (56 atoms, 8 k-points, bands at 28 k-points): 75 s on 16 vCPUs (AMD EPYC)"}, {"method": "r²SCAN", "program": "VASP 6.6.1", "values": {"volume": 29.93, "a": 7.496, "b": 12.982, "c": 17.227}, "minus_measured": {"volume": 1.62, "a": 0.077, "b": 0.472, "c": 0.143}, "volume_above_measured_percent": 5.7}, {"method": "r²SCAN", "program": "ABINIT 10.8.3", "values": {"volume": 29.99, "a": 7.504, "b": 12.984, "c": 17.238}, "minus_measured": {"volume": 1.68, "a": 0.085, "b": 0.474, "c": 0.154}, "volume_above_measured_percent": 5.9}, {"method": "r²SCAN+D3", "program": "our DFT code", "values": {"volume": 28.24, "a": 7.437, "b": 12.415, "c": 17.128}, "minus_measured": {"volume": -0.07, "a": 0.018, "b": -0.095, "c": 0.044}, "volume_above_measured_percent": -0.3, "vCPU_hours": 1.7, "longest_run": "Our DFT code, r²SCAN+D3 single point with band energies (56 atoms, 8 k-points, bands at 15 k-points): 3.2 min on 16 vCPUs (AMD EPYC)"}, {"method": "r²SCAN+D4", "program": "our DFT code", "values": {"volume": 28.69, "a": 7.454, "b": 12.565, "c": 17.155}, "minus_measured": {"volume": 0.38, "a": 0.035, "b": 0.055, "c": 0.071}, "volume_above_measured_percent": 1.3, "vCPU_hours": 1.0, "longest_run": "Our DFT code, r²SCAN+D4 single point (56 atoms, 45 k-points): 53 s on 16 vCPUs (AMD EPYC)"}, {"method": "r²SCAN+rVV10", "program": "our DFT code", "values": {"volume": 27.95, "a": 7.422, "b": 12.317, "c": 17.122}, "minus_measured": {"volume": -0.36, "a": 0.003, "b": -0.193, "c": 0.038}, "volume_above_measured_percent": -1.3, "vCPU_hours": 1.0, "longest_run": "Our DFT code, r²SCAN+rVV10 single point with band energies (56 atoms, 8 k-points, bands at 28 k-points): 66 s on 16 vCPUs (AMD EPYC)"}, {"method": "r²SCAN-L", "program": "VASP 6.6.1", "values": {"volume": 29.47, "a": 7.472, "b": 12.849, "c": 17.188}, "minus_measured": {"volume": 1.16, "a": 0.053, "b": 0.339, "c": 0.104}, "volume_above_measured_percent": 4.1}, {"method": "SCAN", "program": "VASP 6.6.1", "values": {"volume": 29.41, "a": 7.47, "b": 12.833, "c": 17.183}, "minus_measured": {"volume": 1.1, "a": 0.051, "b": 0.323, "c": 0.099}, "volume_above_measured_percent": 3.9}], "hybrid functionals": [{"method": "B3LYP", "program": "our DFT code", "values": {"volume": 34.08, "a": 7.664, "b": 14.161, "c": 17.582}, "minus_measured": {"volume": 5.77, "a": 0.245, "b": 1.651, "c": 0.498}, "volume_above_measured_percent": 20.3, "vCPU_hours": 5.4, "longest_run": "Our DFT code, B3LYP relaxation (56 atoms, 4 k-points, 8 steps): 3.0 min on 32 vCPUs (AMD EPYC)"}, {"method": "HSE06", "program": "our DFT code", "values": {"volume": 31.5, "a": 7.536, "b": 13.592, "c": 17.219}, "minus_measured": {"volume": 3.19, "a": 0.117, "b": 1.082, "c": 0.135}, "volume_above_measured_percent": 11.2, "vCPU_hours": 3.9, "longest_run": "Our DFT code, HSE06 relaxation (56 atoms, 4 k-points, 7 steps): 2.2 min on 32 vCPUs (AMD EPYC)"}, {"method": "HSE06", "program": "VASP 6.6.1", "values": {"volume": 31.62, "a": 7.558, "b": 13.585, "c": 17.248}, "minus_measured": {"volume": 3.31, "a": 0.139, "b": 1.075, "c": 0.164}, "volume_above_measured_percent": 11.7}, {"method": "HSE06+D3", "program": "our DFT code", "values": {"volume": 26.97, "a": 7.371, "b": 12.079, "c": 16.964}, "minus_measured": {"volume": -1.34, "a": -0.048, "b": -0.431, "c": -0.12}, "volume_above_measured_percent": -4.7, "vCPU_hours": 3.0, "longest_run": "Our DFT code, HSE06+D3 relaxation (56 atoms, 4 k-points, 7 steps): 1.9 min on 32 vCPUs (AMD EPYC)"}, {"method": "HSEsol", "program": "our DFT code", "values": {"volume": 29.08, "a": 7.415, "b": 12.926, "c": 16.99}, "minus_measured": {"volume": 0.77, "a": -0.004, "b": 0.416, "c": -0.094}, "volume_above_measured_percent": 2.7, "vCPU_hours": 29, "longest_run": "Our DFT code, HSEsol single point with band energies (56 atoms, 4 k-points, bands at 3 k-points): 35 min on 32 vCPUs (AMD EPYC)"}, {"method": "PBE0", "program": "our DFT code", "values": {"volume": 31.38, "a": 7.53, "b": 13.564, "c": 17.207}, "minus_measured": {"volume": 3.07, "a": 0.111, "b": 1.054, "c": 0.123}, "volume_above_measured_percent": 10.8, "vCPU_hours": 8.1, "longest_run": "Our DFT code, PBE0 single point with band energies (56 atoms, 4 k-points, bands at 3 k-points): 6.3 min on 32 vCPUs (AMD EPYC)"}, {"method": "r²SCAN0", "program": "our DFT code", "values": {"volume": 29.87, "a": 7.48, "b": 13.051, "c": 17.136}, "minus_measured": {"volume": 1.56, "a": 0.061, "b": 0.541, "c": 0.052}, "volume_above_measured_percent": 5.5, "vCPU_hours": 6.0, "longest_run": "Our DFT code, r²SCAN0 relaxation (56 atoms, 4 k-points, 7 steps): 4.5 min on 32 vCPUs (AMD EPYC)"}, {"method": "r²SCANh", "program": "our DFT code", "values": {"volume": 29.93, "a": 7.487, "b": 13.032, "c": 17.179}, "minus_measured": {"volume": 1.62, "a": 0.068, "b": 0.522, "c": 0.095}, "volume_above_measured_percent": 5.7, "vCPU_hours": 4.9, "longest_run": "Our DFT code, r²SCANh single point with band energies (56 atoms, 4 k-points, bands at 3 k-points): 4.5 min on 32 vCPUs (AMD EPYC)"}]}, "without_a_value": [{"methods": ["OFR2 in VASP"], "why": "Our set-up doesn't run it."}]}